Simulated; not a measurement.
{"formula": "Ni2MnGa", "space_group": "Fm-3m", "property": "magnetic order and moments", "units": {}, "notes": ["A real order can be non-collinear, or repeat over a longer distance than any of the few arrangements that are calculated.", "The starting structure is a calculated one from the Materials Project, with 4 atoms in the primitive cell.", "Each ground state has the lowest of a few collinear magnetic orders, which needn't be the real crystal's.", "A method without structure_from relaxed the crystal itself. Its time sums all of its runs on this crystal, with any search of magnetic orders. A method with structure_from starts from that ground state, whose runs its time leaves out, and so does one with relaxed_again_from, which then relaxes the crystal by its own method. Runs on elements and free atoms, which many crystals share, are mostly left out too. Machines differ, so like runs' times can differ severalfold. K-points are counted before symmetry."], "measured": [{"quantity": "magnetic order", "value": "ferromagnetic", "source": "quoted by Shapiro et al., arXiv:cond-mat/0608729, 2006"}], "calculated": {"the local density approximation": [{"method": "LDA, among collinear orders", "program": "our DFT code", "values": {"magnetic order": "ferromagnetic"}, "vCPU_hours": 0.34, "longest_run": "Our DFT code, LDA single point (16 atoms, 256 k-points, spin-polarised, light settings): 56 s on 4 vCPUs (Intel Xeon)"}], "GGAs": [{"method": "AM05, among collinear orders", "program": "VASP 6.6.1", "values": {"magnetic order": "ferromagnetic"}}, {"method": "BLYP, among collinear orders", "program": "our DFT code", "values": {"magnetic order": "ferromagnetic"}, "vCPU_hours": 0.4, "longest_run": "Our DFT code, BLYP relaxation (4 atoms, 9×9×9 k-mesh, spin-polarised, 7 steps): 36 s on 4 vCPUs (Intel Xeon)"}, {"method": "PBE, among collinear orders", "program": "our DFT code", "values": {"magnetic order": "ferromagnetic"}, "vCPU_hours": 0.35, "longest_run": "Our DFT code, PBE relaxation (4 atoms, 16×16×16 k-mesh, spin-polarised, 4 steps): 75 s on 4 vCPUs (Intel Xeon)"}, {"method": "PBEsol, among collinear orders", "program": "our DFT code", "values": {"magnetic order": "ferromagnetic"}, "vCPU_hours": 0.47, "longest_run": "Our DFT code, PBEsol single point (16 atoms, 256 k-points, spin-polarised, light settings): 61 s on 4 vCPUs (Intel Xeon)"}, {"method": "revPBE, among collinear orders", "program": "our DFT code", "values": {"magnetic order": "ferromagnetic"}, "vCPU_hours": 0.35, "longest_run": "Our DFT code, revPBE single point (8 atoms, 864 k-points, spin-polarised): 44 s on 4 vCPUs (Intel Xeon)"}, {"method": "RPBE, among collinear orders", "program": "our DFT code", "values": {"magnetic order": "ferromagnetic"}, "vCPU_hours": 0.4, "longest_run": "Our DFT code, RPBE single point (16 atoms, 256 k-points, spin-polarised, light settings): 42 s on 4 vCPUs (Intel Xeon)"}], "GGAs with dispersion forces": [{"method": "BEEF-vdW, among collinear orders", "program": "VASP 6.6.1", "values": {"magnetic order": "ferromagnetic"}}, {"method": "optB86b-vdW, among collinear orders", "program": "VASP 6.6.1", "values": {"magnetic order": "ferromagnetic"}}, {"method": "optB88-vdW, among collinear orders", "program": "VASP 6.6.1", "values": {"magnetic order": "ferromagnetic"}}, {"method": "PBE+D3, among collinear orders", "program": "our DFT code", "values": {"magnetic order": "ferromagnetic"}, "vCPU_hours": 0.31, "longest_run": "Our DFT code, PBE+D3 single point with band energies (4 atoms, 16×16×16 k-mesh, bands at 145 k-points, spin-polarised): 37 s on 4 vCPUs (Intel Xeon)"}, {"method": "rev-vdW-DF2, among collinear orders", "program": "VASP 6.6.1", "values": {"magnetic order": "ferromagnetic"}}, {"method": "revPBE+D3, among collinear orders", "program": "our DFT code", "values": {"magnetic order": "ferromagnetic"}, "vCPU_hours": 0.34, "longest_run": "Our DFT code, revPBE+D3 relaxation (4 atoms, 17×17×17 k-mesh, spin-polarised, 4 steps): 46 s on 4 vCPUs (AMD EPYC)"}, {"method": "rVV10, among collinear orders", "program": "VASP 6.6.1", "values": {"magnetic order": "ferromagnetic"}}, {"method": "vdW-DF-cx, among collinear orders", "program": "VASP 6.6.1", "values": {"magnetic order": "ferromagnetic"}}, {"method": "vdW-DF2, among collinear orders", "program": "VASP 6.6.1", "values": {"magnetic order": "ferromagnetic"}}, {"method": "vdW-DF3-opt2, among collinear orders", "program": "VASP 6.6.1", "values": {"magnetic order": "ferromagnetic"}}], "meta-GGAs": [{"method": "LAK, among collinear orders", "program": "VASP 6.6.1", "values": {"magnetic order": "ferromagnetic"}}, {"method": "MS2, among collinear orders", "program": "VASP 6.6.1", "notes": ["In our tests on magnetic metals, MS2's runs in VASP on one structure settled in states up to 0.17 eV per atom apart."], "values": {"magnetic order": "ferromagnetic"}}, {"method": "OFR2, among collinear orders", "program": "VASP 6.6.1", "values": {"magnetic order": "ferromagnetic"}}, {"method": "r²SCAN+D3, among collinear orders", "program": "our DFT code", "notes": ["In our tests, without D3, r²SCAN made most magnetic metals' net moments too large, a few by over half. A weak moment can be several times too large, and even a large one may not be real."], "values": {"magnetic order": "ferromagnetic"}, "vCPU_hours": 0.99, "longest_run": "Our DFT code, r²SCAN+D3 relaxation (16 atoms, 256 k-points, spin-polarised, 5 steps): 56 s on 16 vCPUs (AMD EPYC)"}, {"method": "r²SCAN+D4, among collinear orders", "program": "our DFT code", "notes": ["In our tests, without D4, r²SCAN made most magnetic metals' net moments too large, a few by over half. A weak moment can be several times too large, and even a large one may not be real."], "values": {"magnetic order": "ferromagnetic"}, "vCPU_hours": 0.72, "longest_run": "Our DFT code, r²SCAN+D4 single point (8 atoms, 864 k-points, spin-polarised): 45 s on 4 vCPUs (Intel Xeon)"}, {"method": "r²SCAN+rVV10, among collinear orders", "program": "our DFT code", "notes": ["In our tests, without rVV10, r²SCAN made most magnetic metals' net moments too large, a few by over half. A weak moment can be several times too large, and even a large one may not be real."], "values": {"magnetic order": "ferromagnetic"}, "vCPU_hours": 1.5, "longest_run": "Our DFT code, r²SCAN+rVV10 relaxation (16 atoms, 256 k-points, spin-polarised, 5 steps): 1.8 min on 16 vCPUs (Intel Xeon)"}, {"method": "r²SCAN, among collinear orders", "program": "our DFT code", "notes": ["In our tests r²SCAN made most magnetic metals' net moments too large, a few by over half. A weak moment can be several times too large, and even a large one may not be real."], "values": {"magnetic order": "ferromagnetic"}, "vCPU_hours": 1.3, "longest_run": "Our DFT code, r²SCAN relaxation (16 atoms, 256 k-points, spin-polarised, 5 steps): 91 s on 16 vCPUs (Intel Xeon)"}, {"method": "r²SCAN, among collinear orders", "program": "VASP 6.6.1", "notes": ["In our tests r²SCAN made most magnetic metals' net moments too large, a few by over half. A weak moment can be several times too large, and even a large one may not be real."], "values": {"magnetic order": "ferromagnetic"}}], "hybrid functionals": [{"method": "B3LYP, among a few collinear orders from r²SCAN's search", "program": "our DFT code", "notes": ["In a magnetic alloy or element, B3LYP has several states of the d orbitals, and one of lower symmetry may lie below this one. In our tests in HSE06 one did in four of eight such metals, by 0.04 to 0.21 eV per atom. Opposed spins can themselves lower the symmetry and reach such a state, so the difference between the two orders may be off by as much."], "values": {"magnetic order": "ferromagnetic"}, "vCPU_hours": 13, "longest_run": "Our DFT code, B3LYP relaxation (8 atoms, 256 k-points, spin-polarised, 5 steps): 23 min on 16 vCPUs (Intel Xeon)"}, {"method": "HSE06+D3, among a few collinear orders from r²SCAN's search", "program": "our DFT code", "notes": ["In a magnetic alloy or element, HSE06+D3 has several states of the d orbitals, and one of lower symmetry may lie below this one. In our tests in HSE06 one did in four of eight such metals, by 0.04 to 0.21 eV per atom. Opposed spins can themselves lower the symmetry and reach such a state, so the difference between the two orders may be off by as much."], "values": {"magnetic order": "ferromagnetic"}, "vCPU_hours": 8.9, "longest_run": "Our DFT code, HSE06+D3 relaxation (8 atoms, 256 k-points, spin-polarised, 4 steps): 12 min on 16 vCPUs (AMD EPYC)"}, {"method": "HSE06, among a few collinear orders from r²SCAN's search", "program": "our DFT code", "notes": ["In a magnetic alloy or element, HSE06 has several states of the d orbitals, and one of lower symmetry may lie below this one. In our tests in HSE06 one did in four of eight such metals, by 0.04 to 0.21 eV per atom. Opposed spins can themselves lower the symmetry and reach such a state, so the difference between the two orders may be off by as much."], "values": {"magnetic order": "ferromagnetic"}, "vCPU_hours": 11, "longest_run": "Our DFT code, HSE06 relaxation (8 atoms, 256 k-points, spin-polarised, 6 steps): 26 min on 16 vCPUs (Intel Xeon)"}, {"method": "HSEsol, among a few collinear orders from r²SCAN's search", "program": "our DFT code", "notes": ["In a magnetic alloy or element, HSEsol has several states of the d orbitals, and one of lower symmetry may lie below this one. In our tests in HSE06 one did in four of eight such metals, by 0.04 to 0.21 eV per atom. Opposed spins can themselves lower the symmetry and reach such a state, so the difference between the two orders may be off by as much."], "values": {"magnetic order": "ferromagnetic"}, "vCPU_hours": 6.7, "longest_run": "Our DFT code, HSEsol relaxation (8 atoms, 256 k-points, spin-polarised, 5 steps): 7.0 min on 16 vCPUs (AMD EPYC)"}, {"method": "PBE0, among a few collinear orders from r²SCAN's search", "program": "our DFT code", "notes": ["In a magnetic alloy or element, PBE0 has several states of the d orbitals, and one of lower symmetry may lie below this one. In our tests in HSE06 one did in four of eight such metals, by 0.04 to 0.21 eV per atom. Opposed spins can themselves lower the symmetry and reach such a state, so the difference between the two orders may be off by as much."], "values": {"magnetic order": "ferromagnetic"}, "vCPU_hours": 13, "longest_run": "Our DFT code, PBE0 relaxation (8 atoms, 256 k-points, spin-polarised, 5 steps): 20 min on 16 vCPUs (AMD EPYC)"}, {"method": "r²SCAN0, among a few collinear orders from r²SCAN's search", "program": "our DFT code", "notes": ["In a magnetic alloy or element, r²SCAN0 has several states of the d orbitals, and one of lower symmetry may lie below this one. In our tests in HSE06 one did in four of eight such metals, by 0.04 to 0.21 eV per atom. Opposed spins can themselves lower the symmetry and reach such a state, so the difference between the two orders may be off by as much."], "values": {"magnetic order": "ferromagnetic"}, "vCPU_hours": 15, "longest_run": "Our DFT code, r²SCAN0 relaxation (8 atoms, 256 k-points, spin-polarised, 4 steps): 24 min on 16 vCPUs (Intel Xeon)"}, {"method": "r²SCANh, among a few collinear orders from r²SCAN's search", "program": "our DFT code", "notes": ["In a magnetic alloy or element, r²SCANh has several states of the d orbitals, and one of lower symmetry may lie below this one. In our tests in HSE06 one did in four of eight such metals, by 0.04 to 0.21 eV per atom. Opposed spins can themselves lower the symmetry and reach such a state, so the difference between the two orders may be off by as much."], "values": {"magnetic order": "ferromagnetic"}, "vCPU_hours": 13, "longest_run": "Our DFT code, r²SCANh relaxation (8 atoms, 256 k-points, spin-polarised, 5 steps): 26 min on 16 vCPUs (AMD EPYC)"}]}, "without_a_value": [{"methods": ["PBE+U in our DFT code"], "why": "Our set-up doesn't run it: PBE+U's Hubbard U and elements' energies were fitted to oxides, and don't hold in an alloy."}, {"methods": ["SCAN in VASP"], "why": "Our set-up doesn't run it."}, {"methods": ["revTPSS in VASP"], "why": "It gave no result. The electrons settled in another state when the bands were calculated."}]}